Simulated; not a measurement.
{"formula": "ThN", "space_group": "Fm-3m", "property": "magnetic order and moments", "units": {}, "notes": ["The measured volume is a single paper's, mostly at room temperature, and other papers' can differ from it by 1 or 2%.", "The starting structure is a measured one from the Crystallography Open Database, with 2 atoms in the primitive cell.", "A method without structure_from relaxed the crystal itself. Its time sums all of its runs on this crystal, with any search of magnetic orders. A method with structure_from starts from that ground state, whose runs its time leaves out, and so does one with relaxed_again_from, which then relaxes the crystal by its own method. Runs on elements and free atoms, which many crystals share, are mostly left out too. Machines differ, so like runs' times can differ severalfold. K-points are counted before symmetry."], "measured": [{"quantity": "magnetic order", "value": "none", "source": "quoted by Atta-Fynn and Ray, arXiv:0910.3337, 2009"}], "calculated": {"the local density approximation": [{"method": "LDA, among collinear orders", "program": "our DFT code", "values": {"magnetic order": "none"}, "volume_above_measured_percent": -3.0, "vCPU_hours": 0.027, "longest_run": "Our DFT code, LDA relaxation (2 atoms, 18×18×18 k-mesh, 3 steps): 5 s on 4 vCPUs (AMD EPYC)"}], "GGAs": [{"method": "AM05, among collinear orders", "program": "VASP 6.6.1", "values": {"magnetic order": "none"}, "volume_above_measured_percent": -1.5}, {"method": "BLYP, among collinear orders", "program": "our DFT code", "values": {"magnetic order": "none"}, "volume_above_measured_percent": 5.5, "vCPU_hours": 0.034, "longest_run": "Our DFT code, BLYP relaxation (2 atoms, 18×18×18 k-mesh, 3 steps): 8 s on 4 vCPUs (Intel Xeon)"}, {"method": "PBE, among collinear orders", "program": "VASP 6.6.1", "values": {"magnetic order": "none"}, "volume_above_measured_percent": 1.5}, {"method": "PBE, among collinear orders", "program": "our DFT code", "values": {"magnetic order": "none"}, "volume_above_measured_percent": 1.4, "vCPU_hours": 0.027, "longest_run": "Our DFT code, PBE relaxation (2 atoms, 18×18×18 k-mesh, 4 steps): 5 s on 4 vCPUs (AMD EPYC)"}, {"method": "PBEsol, among collinear orders", "program": "our DFT code", "values": {"magnetic order": "none"}, "volume_above_measured_percent": -1.5, "vCPU_hours": 0.03, "longest_run": "Our DFT code, PBEsol relaxation (2 atoms, 18×18×18 k-mesh, 3 steps): 8 s on 4 vCPUs (Intel Xeon)"}, {"method": "PBEsol, among collinear orders", "program": "VASP 6.6.1", "values": {"magnetic order": "none"}, "volume_above_measured_percent": -1.3}, {"method": "revPBE, among collinear orders", "program": "our DFT code", "values": {"magnetic order": "none"}, "volume_above_measured_percent": 2.4, "vCPU_hours": 0.029, "longest_run": "Our DFT code, revPBE relaxation (2 atoms, 18×18×18 k-mesh, 4 steps): 6 s on 4 vCPUs (AMD EPYC)"}, {"method": "RPBE, among collinear orders", "program": "our DFT code", "values": {"magnetic order": "none"}, "volume_above_measured_percent": 2.8, "vCPU_hours": 0.029, "longest_run": "Our DFT code, RPBE single point (2 atoms, 12×12×12 k-mesh, spin-polarised, light settings): 5 s on 4 vCPUs (Intel Xeon)"}], "GGAs with dispersion forces": [{"method": "BEEF-vdW, among collinear orders", "program": "VASP 6.6.1", "values": {"magnetic order": "none"}, "volume_above_measured_percent": 2.1}, {"method": "optB86b-vdW, among collinear orders", "program": "VASP 6.6.1", "values": {"magnetic order": "none"}, "volume_above_measured_percent": 0.3}, {"method": "optB88-vdW, among collinear orders", "program": "VASP 6.6.1", "values": {"magnetic order": "none"}, "volume_above_measured_percent": 1.7}, {"method": "rev-vdW-DF2, among collinear orders", "program": "VASP 6.6.1", "values": {"magnetic order": "none"}, "volume_above_measured_percent": 0.4}, {"method": "rVV10, among collinear orders", "program": "VASP 6.6.1", "values": {"magnetic order": "none"}, "volume_above_measured_percent": 4.5}, {"method": "vdW-DF-cx, among collinear orders", "program": "VASP 6.6.1", "values": {"magnetic order": "none"}, "volume_above_measured_percent": -0.7}, {"method": "vdW-DF2, among collinear orders", "program": "VASP 6.6.1", "values": {"magnetic order": "none"}, "volume_above_measured_percent": 8.5}, {"method": "vdW-DF3-opt2, among collinear orders", "program": "VASP 6.6.1", "values": {"magnetic order": "none"}, "volume_above_measured_percent": 0.2}], "meta-GGAs": [{"method": "LAK, among collinear orders", "program": "VASP 6.6.1", "values": {"magnetic order": "none"}, "volume_above_measured_percent": 4.1}, {"method": "MS2, among collinear orders", "program": "VASP 6.6.1", "values": {"magnetic order": "none"}, "volume_above_measured_percent": -1.2}, {"method": "OFR2, among collinear orders", "program": "VASP 6.6.1", "values": {"magnetic order": "none"}, "volume_above_measured_percent": -0.7}, {"method": "revTPSS, among collinear orders", "program": "VASP 6.6.1", "values": {"magnetic order": "none"}, "volume_above_measured_percent": 0.3}, {"method": "r²SCAN+D4, among collinear orders", "program": "our DFT code", "values": {"magnetic order": "none"}, "volume_above_measured_percent": 0.4, "vCPU_hours": 0.04, "longest_run": "Our DFT code, r²SCAN+D4 relaxation (2 atoms, 18×18×18 k-mesh, 4 steps): 10 s on 4 vCPUs (Intel Xeon)"}, {"method": "r²SCAN+rVV10, among collinear orders", "program": "our DFT code", "values": {"magnetic order": "none"}, "volume_above_measured_percent": 0.3, "vCPU_hours": 0.037, "longest_run": "Our DFT code, r²SCAN+rVV10 relaxation (2 atoms, 18×18×18 k-mesh, 4 steps): 7 s on 4 vCPUs (AMD EPYC)"}, {"method": "r²SCAN, among collinear orders", "program": "our DFT code", "values": {"magnetic order": "none"}, "volume_above_measured_percent": 1.1, "vCPU_hours": 0.061, "longest_run": "Our DFT code, r²SCAN relaxation (2 atoms, 18×18×18 k-mesh, 4 steps): 16 s on 4 vCPUs (Intel Xeon)"}, {"method": "r²SCAN, among collinear orders", "program": "VASP 6.6.1", "values": {"magnetic order": "none"}, "volume_above_measured_percent": 1.2}, {"method": "r²SCAN-L, among collinear orders", "program": "VASP 6.6.1", "values": {"magnetic order": "none"}, "volume_above_measured_percent": 1.4}, {"method": "SCAN, among collinear orders", "program": "VASP 6.6.1", "values": {"magnetic order": "none"}, "volume_above_measured_percent": 0.6}], "hybrid functionals": [{"method": "B3LYP, among a few collinear orders from r²SCAN's search", "program": "our DFT code", "values": {"magnetic order": "none"}, "volume_above_measured_percent": 3.2, "vCPU_hours": 0.63, "longest_run": "Our DFT code, B3LYP relaxation (2 atoms, 11×11×11 k-mesh, 5 steps): 2.1 min on 16 vCPUs (Intel Xeon)"}, {"method": "HSE06+D3, among a few collinear orders from r²SCAN's search", "program": "our DFT code", "values": {"magnetic order": "none"}, "volume_above_measured_percent": -3.3, "vCPU_hours": 0.39, "longest_run": "Our DFT code, HSE06+D3 relaxation (2 atoms, 11×11×11 k-mesh, 5 steps): 79 s on 16 vCPUs (AMD EPYC)"}, {"method": "HSE06, among a few collinear orders from r²SCAN's search", "program": "our DFT code", "values": {"magnetic order": "none"}, "volume_above_measured_percent": -0.4, "vCPU_hours": 0.76, "longest_run": "Our DFT code, HSE06 relaxation (2 atoms, 11×11×11 k-mesh, 5 steps): 2.6 min on 16 vCPUs (AMD EPYC)"}, {"method": "HSE06, among a few collinear orders from r²SCAN's search", "program": "VASP 6.6.1", "values": {"magnetic order": "none"}, "volume_above_measured_percent": -0.2}, {"method": "HSEsol, among a few collinear orders from r²SCAN's search", "program": "our DFT code", "values": {"magnetic order": "none"}, "volume_above_measured_percent": -2.0, "vCPU_hours": 0.62, "longest_run": "Our DFT code, HSEsol relaxation (2 atoms, 11×11×11 k-mesh, 5 steps): 2.1 min on 16 vCPUs (Intel Xeon)"}, {"method": "PBE0, among a few collinear orders from r²SCAN's search", "program": "our DFT code", "values": {"magnetic order": "none"}, "volume_above_measured_percent": -0.3, "vCPU_hours": 0.75, "longest_run": "Our DFT code, PBE0 relaxation (2 atoms, 11×11×11 k-mesh, 5 steps): 2.6 min on 16 vCPUs (AMD EPYC)"}, {"method": "r²SCAN0, among a few collinear orders from r²SCAN's search", "program": "our DFT code", "values": {"magnetic order": "none"}, "volume_above_measured_percent": 0.0, "vCPU_hours": 0.79, "longest_run": "Our DFT code, r²SCAN0 relaxation (2 atoms, 11×11×11 k-mesh, 5 steps): 2.7 min on 16 vCPUs (Intel Xeon)"}, {"method": "r²SCANh, among a few collinear orders from r²SCAN's search", "program": "our DFT code", "values": {"magnetic order": "none"}, "volume_above_measured_percent": 0.7, "vCPU_hours": 0.75, "longest_run": "Our DFT code, r²SCANh relaxation (2 atoms, 11×11×11 k-mesh, 4 steps): 2.6 min on 16 vCPUs (AMD EPYC)"}]}, "without_a_value": [{"methods": ["revPBE+D3 in our DFT code"]}, {"methods": ["r²SCAN+D3 in our DFT code"]}, {"methods": ["r²SCAN in ABINIT"], "why": "Our set-up doesn't run it."}, {"methods": ["PBE+D3 in our DFT code"]}]}